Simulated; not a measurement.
{"formula": "FeBr2", "space_group": "P-3m1", "property": "formation and cohesive energy", "units": {"formation energy": "eV per atom", "cohesive energy": "eV per atom"}, "notes": ["A measured enthalpy of formation is usually for about 298 K, and from the elements in their standard states. It includes zero-point motion and the heat that the compound and its elements take up from 0 K, which a calculated formation energy leaves out.", "The measured volume is a single paper's, mostly at room temperature, and other papers' can differ from it by 1 or 2%.", "The starting structure is a measured one from the Crystallography Open Database, with 3 atoms in the primitive cell.", "The ground states with a U are in r²SCAN+U+rVV10 (U = 2.5 eV on Fe) and PBE+U (U = 3.5 eV on Fe).", "Each ground state has the lowest of a few collinear magnetic orders, which needn't be the real crystal's.", "A method without structure_from relaxed the crystal itself. Its time sums all of its runs on this crystal, with any search of magnetic orders. A method with structure_from starts from that ground state, whose runs its time leaves out, and so does one with relaxed_again_from, which then relaxes the crystal by its own method. Runs on elements and free atoms, which many crystals share, are mostly left out too. Machines differ, so like runs' times can differ severalfold. K-points are counted before symmetry."], "notes_on_several_methods": [{"methods": ["LDA", "BLYP", "PBE", "PBEsol", "revPBE", "RPBE", "BEEF-vdW", "optB88-vdW", "PBE+D3", "rev-vdW-DF2", "revPBE+D3", "rVV10", "vdW-DF-cx", "vdW-DF3-opt2"], "note": "The ground state's runs didn't search the filling of the open d or f shell, so a state of lower energy, perhaps with a gap, may have been missed."}], "caution": "Some of these results are doubtful; see the notes after them.", "measured": [{"quantity": "enthalpy of formation", "value": -0.849, "conditions": "at 298 K, from enthalpies of reaction, taken here to be of the form with space group P-3m1", "source": "assessed by Parker and Khodakovskii, Journal of Physical and Chemical Reference Data, 1995", "remark": "Measured enthalpies take bromine as liquid, and the calculation as solid."}, {"quantity": "cohesive energy", "value": 3.06, "conditions": "as an enthalpy, which we made from the first enthalpy of formation above and the elements' measured enthalpies of atomisation at 298 K", "source": "for the elements, McBride et al., NASA Glenn Coefficients for Calculating Thermodynamic Properties of Individual Species, 2002; Cox et al., CODATA Key Values for Thermodynamics, 1989", "remark": "Vibrations, and the free atoms' spin–orbit coupling, usually put such a value below the cohesive energy that is calculated without them, most of all with light or with heavy elements."}], "calculated": {"learned potentials": [{"method": "MACE-MPA-0 (a learned potential that was trained on PBE), at its own relaxed structure and not DFT's", "program": "UPET 0.3.1; MACE 0.3.16; ASE 3.30", "values": {"formation energy": -0.426}, "minus_measured": {"formation energy": 0.423}, "vCPU_hours": 0.34, "longest_run": "The learned potentials MACE-MPA-0, PET-MAD, PET-OMat and PET-OMATPES, relaxation in each (17 atoms): 90 s on 4 vCPUs (Intel Xeon)", "time_is_shared_with": ["PET-OMATPES"]}, {"method": "PET-OMATPES (a learned potential that was trained on r²SCAN), at its own relaxed structure and not DFT's", "program": "UPET 0.3.1; MACE 0.3.16; ASE 3.30", "values": {"formation energy": -0.718}, "minus_measured": {"formation energy": 0.131}, "vCPU_hours": 0.34, "longest_run": "The learned potentials MACE-MPA-0, PET-MAD, PET-OMat and PET-OMATPES, relaxation in each (17 atoms): 90 s on 4 vCPUs (Intel Xeon)", "time_is_shared_with": ["MACE-MPA-0"]}], "the local density approximation": [{"method": "LDA", "program": "our DFT code", "notes": ["Its PAW files were made for PBE, and in tests two programs' LDA formation energies typically differed by 0.01 eV per atom, and by 0.02 in oxides."], "values": {"formation energy": -0.271}, "minus_measured": {"formation energy": 0.578}, "volume_above_measured_percent": -14.0, "magnetic_order": "antiferromagnetic", "vCPU_hours": 0.36, "longest_run": "Our DFT code, LDA relaxation (3 atoms, 576 k-points, spin-polarised, 10 steps): 27 s on 4 vCPUs (AMD EPYC)"}], "GGAs": [{"method": "BLYP", "program": "our DFT code", "caution": "Some of these results are doubtful; see the notes after them.", "values": {"formation energy": -0.493}, "minus_measured": {"formation energy": 0.356}, "volume_above_measured_percent": 81.5, "magnetic_order": "ferromagnetic, undecided", "vCPU_hours": 1.1, "longest_run": "Our DFT code, BLYP relaxation, unconverged (3 atoms, 576 k-points, spin-polarised, 30 steps): 2.2 min on 4 vCPUs (AMD EPYC)"}, {"method": "PBE", "program": "VASP 6.6.1", "values": {"formation energy": -0.431}, "minus_measured": {"formation energy": 0.418}, "volume_above_measured_percent": 13.6, "magnetic_order": "ferromagnetic, undecided"}, {"method": "PBE", "program": "our DFT code", "values": {"formation energy": -0.433}, "minus_measured": {"formation energy": 0.416}, "volume_above_measured_percent": 12.8, "magnetic_order": "antiferromagnetic, undecided", "vCPU_hours": 1.0, "longest_run": "Our DFT code, PBE relaxation (6 atoms, 300 k-points, spin-polarised, 13 steps): 87 s on 4 vCPUs (Intel Xeon)"}, {"method": "PBEsol", "program": "our DFT code", "values": {"formation energy": -0.378}, "minus_measured": {"formation energy": 0.471}, "volume_above_measured_percent": -5.4, "magnetic_order": "antiferromagnetic", "vCPU_hours": 1.2, "longest_run": "Our DFT code, PBEsol relaxation (3 atoms, 576 k-points, spin-polarised, 11 steps): 75 s on 4 vCPUs (Intel Xeon)", "notes_on_the_results": {"notes": ["Its relaxed structure has space group P2_1/m.", "Its formation energy is from hcp Fe (space group P6_3/mmc, antiferromagnetic in PBEsol, unlike the real metal; PBEsol puts this form 37 meV per atom lower than bcc Fe) and solid Br₂ (space group Cmce)."]}}, {"method": "PBEsol", "program": "VASP 6.6.1", "values": {"formation energy": -0.379}, "minus_measured": {"formation energy": 0.47}, "volume_above_measured_percent": -5.4, "magnetic_order": "antiferromagnetic", "notes_on_the_results": {"notes": ["Its relaxed structure has space group P2_1/m.", "Its formation energy is from hcp Fe (space group P6_3/mmc, antiferromagnetic in PBEsol, unlike the real metal; PBEsol puts this form 36 meV per atom lower than bcc Fe) and solid Br₂ (space group Cmce)."]}}, {"method": "revPBE", "program": "our DFT code", "caution": "Some of these results are doubtful; see the notes after them.", "values": {"formation energy": -0.442}, "minus_measured": {"formation energy": 0.407}, "volume_above_measured_percent": 40.4, "magnetic_order": "ferromagnetic, undecided", "vCPU_hours": 1.0, "longest_run": "Our DFT code, revPBE relaxation (3 atoms, 450 k-points, spin-polarised, 18 steps): 2.5 min on 4 vCPUs (Intel Xeon)"}, {"method": "RPBE", "program": "our DFT code", "caution": "Some of these results are doubtful; see the notes after them.", "values": {"formation energy": -0.448}, "minus_measured": {"formation energy": 0.401}, "volume_above_measured_percent": 29.3, "magnetic_order": "ferromagnetic, undecided", "vCPU_hours": 0.98, "longest_run": "Our DFT code, RPBE single point (6 atoms, 96 k-points, spin-polarised, light settings): 2.0 min on 4 vCPUs (Intel Xeon)"}], "GGAs with dispersion forces": [{"method": "BEEF-vdW", "program": "VASP 6.6.1", "values": {"formation energy": -0.48}, "minus_measured": {"formation energy": 0.369}, "volume_above_measured_percent": 6.7, "magnetic_order": "antiferromagnetic, undecided"}, {"method": "optB88-vdW", "program": "VASP 6.6.1", "values": {"formation energy": -0.46}, "minus_measured": {"formation energy": 0.389}, "volume_above_measured_percent": -3.9, "magnetic_order": "antiferromagnetic"}, {"method": "PBE+D3", "program": "our DFT code", "caution": "Some of these results are doubtful; see the notes after them.", "values": {"formation energy": -0.461}, "minus_measured": {"formation energy": 0.388}, "volume_above_measured_percent": -5.4, "magnetic_order": "antiferromagnetic", "vCPU_hours": 0.79, "longest_run": "Our DFT code, PBE+D3 relaxation (3 atoms, 576 k-points, spin-polarised, 16 steps): 55 s on 4 vCPUs (AMD EPYC)"}, {"method": "rev-vdW-DF2", "program": "VASP 6.6.1", "values": {"formation energy": -0.425}, "minus_measured": {"formation energy": 0.424}, "volume_above_measured_percent": -5.8, "magnetic_order": "antiferromagnetic"}, {"method": "revPBE+D3", "program": "our DFT code", "caution": "Some of these results are doubtful; see the notes after them.", "values": {"formation energy": -0.52}, "minus_measured": {"formation energy": 0.329}, "volume_above_measured_percent": -7.2, "magnetic_order": "antiferromagnetic", "vCPU_hours": 1.2, "longest_run": "Our DFT code, revPBE+D3 relaxation (3 atoms, 576 k-points, spin-polarised, 18 steps): 2.2 min on 4 vCPUs (Intel Xeon)"}, {"method": "rVV10", "program": "VASP 6.6.1", "values": {"formation energy": -0.397}, "minus_measured": {"formation energy": 0.452}, "volume_above_measured_percent": -2.7, "magnetic_order": "antiferromagnetic"}, {"method": "vdW-DF-cx", "program": "VASP 6.6.1", "values": {"formation energy": -0.41}, "minus_measured": {"formation energy": 0.439}, "volume_above_measured_percent": -7.3, "magnetic_order": "antiferromagnetic"}, {"method": "vdW-DF3-opt2", "program": "VASP 6.6.1", "values": {"formation energy": -0.42}, "minus_measured": {"formation energy": 0.429}, "volume_above_measured_percent": -7.2, "magnetic_order": "antiferromagnetic"}, {"method": "BEEF-vdW, with its ensemble's spread", "program": "VASP 6.6.1", "relaxed_again_from": "r²SCAN+U+rVV10", "magnetic_order_of_its_ground_state": "antiferromagnetic", "uncertainty_of_the_calculation": {"formation energy": 0.12}, "values": {"formation energy": -0.48}, "minus_measured": {"formation energy": 0.369}, "notes_on_the_results": {"notes": ["Its relaxed structure has space group C2/m."]}}], "meta-GGAs": [{"method": "OFR2", "program": "VASP 6.6.1", "notes": ["In our tests this functional took one or more elements, which it isn't run on, to energies that seem too low by over 0.1 eV per atom. A compound could do the same."], "values": {"formation energy": -0.52}, "minus_measured": {"formation energy": 0.329}, "volume_above_measured_percent": -2.6, "magnetic_order": "antiferromagnetic, undecided"}, {"method": "revTPSS", "program": "VASP 6.6.1", "notes": ["In our tests this functional took one or more elements, which it isn't run on, to energies that seem too low by over 0.1 eV per atom. A compound could do the same."], "caution": "Some of these results are doubtful; see the notes after them.", "values": {"formation energy": -0.447}, "minus_measured": {"formation energy": 0.402}, "volume_above_measured_percent": 27.6, "magnetic_order": "antiferromagnetic", "notes_on_the_results": {"notes": ["Its relaxed structure has space group P-1."]}}, {"method": "r²SCAN", "program": "our DFT code", "values": {"formation energy": -0.719, "cohesive energy": 3.16}, "minus_measured": {"formation energy": 0.13, "cohesive energy": 0.1}, "volume_above_measured_percent": 3.3, "magnetic_order": "antiferromagnetic, undecided", "vCPU_hours": 2.7, "longest_run": "Our DFT code, r²SCAN relaxation (3 atoms, 576 k-points, spin-polarised, 11 steps): 2.4 min on 4 vCPUs (Intel Xeon)"}, {"method": "r²SCAN", "program": "VASP 6.6.1", "values": {"formation energy": -0.724, "cohesive energy": 3.16}, "minus_measured": {"formation energy": 0.125, "cohesive energy": 0.1}, "volume_above_measured_percent": 3.5, "magnetic_order": "ferromagnetic, undecided"}, {"method": "r²SCAN+D3", "program": "our DFT code", "caution": "Some of these results are doubtful; see the notes after them.", "values": {"formation energy": -0.726}, "minus_measured": {"formation energy": 0.123}, "volume_above_measured_percent": -2.4, "magnetic_order": "antiferromagnetic, undecided", "vCPU_hours": 2.4, "longest_run": "Our DFT code, r²SCAN+D3 relaxation (3 atoms, 576 k-points, spin-polarised, 17 steps): 3.9 min on 4 vCPUs (Intel Xeon)"}, {"method": "r²SCAN+D4", "program": "our DFT code", "values": {"formation energy": -0.725}, "minus_measured": {"formation energy": 0.124}, "volume_above_measured_percent": -1.2, "magnetic_order": "antiferromagnetic, undecided", "vCPU_hours": 1.4, "longest_run": "Our DFT code, r²SCAN+D4 relaxation (3 atoms, 576 k-points, spin-polarised, 11 steps): 64 s on 4 vCPUs (AMD EPYC)"}, {"method": "r²SCAN+rVV10", "program": "our DFT code", "values": {"formation energy": -0.7, "cohesive energy": 3.33}, "minus_measured": {"formation energy": 0.149, "cohesive energy": 0.27}, "volume_above_measured_percent": -2.7, "magnetic_order": "antiferromagnetic, undecided", "vCPU_hours": 2.5, "longest_run": "Our DFT code, r²SCAN+rVV10 relaxation (12 atoms, 72 k-points, spin-polarised, 12 steps): 2.1 min on 16 vCPUs (Intel Xeon)"}], "functionals with a Hubbard U": [{"method": "PBE+U", "program": "our DFT code", "is_fitted_to_such_measurements": true, "notes": ["The reference energies of O₂, F₂, Cl₂ and each metal with a U, and most values of U, were fitted to measured formation enthalpies, which may have included this crystal's."], "values": {"formation energy": -0.757}, "minus_measured": {"formation energy": 0.092}, "volume_above_measured_percent": 19.8, "magnetic_order": "antiferromagnetic", "vCPU_hours": 5.9, "longest_run": "Our DFT code, PBE+U relaxation, stopped by an error (6 atoms, 256 k-points, spin-polarised, 30 steps): 14 min on 16 vCPUs (AMD EPYC)", "notes_on_the_results": {"notes": ["Its relaxed structure has space group C2/m."]}}, {"method": "r²SCAN+U+rVV10", "program": "our DFT code", "is_fitted_to_such_measurements": true, "notes": ["The reference energies of O₂, F₂, Cl₂ and each metal with a U, and most values of U, were fitted to measured formation enthalpies, which may have included this crystal's."], "values": {"formation energy": -0.839}, "minus_measured": {"formation energy": 0.01}, "volume_above_measured_percent": -0.5, "magnetic_order": "antiferromagnetic", "vCPU_hours": 1.6, "longest_run": "Our DFT code, r²SCAN+U+rVV10 relaxation (3 atoms, 144 k-points, spin-polarised, 14 steps): 94 s on 4 vCPUs (AMD EPYC)", "notes_on_the_results": {"notes": ["Its relaxed structure has space group C2/m."]}}], "hybrid functionals": [{"method": "B3LYP", "program": "our DFT code", "caution": "Some of these results are doubtful; see the notes after them.", "values": {"formation energy": -0.977}, "minus_measured": {"formation energy": -0.128}, "volume_above_measured_percent": 51.1, "magnetic_order": "antiferromagnetic, undecided", "vCPU_hours": 75, "longest_run": "Our DFT code, B3LYP relaxation (12 atoms, 48 k-points, spin-polarised, 19 steps): 3.4 h on 16 vCPUs (AMD EPYC)"}, {"method": "HSE06", "program": "our DFT code", "values": {"formation energy": -1.021}, "minus_measured": {"formation energy": -0.172}, "volume_above_measured_percent": 14.7, "magnetic_order": "antiferromagnetic, undecided", "vCPU_hours": 33, "longest_run": "Our DFT code, HSE06 relaxation (12 atoms, 48 k-points, spin-polarised, 11 steps): 37 min on 16 vCPUs (AMD EPYC)"}, {"method": "HSE06+D3", "program": "our DFT code", "caution": "Some of these results are doubtful; see the notes after them.", "values": {"formation energy": -1.046}, "minus_measured": {"formation energy": -0.197}, "volume_above_measured_percent": -4.6, "magnetic_order": "antiferromagnetic, undecided", "vCPU_hours": 17, "longest_run": "Our DFT code, HSE06+D3 relaxation (12 atoms, 48 k-points, spin-polarised, 7 steps): 24 min on 16 vCPUs (AMD EPYC)"}, {"method": "HSEsol", "program": "our DFT code", "values": {"formation energy": -0.971}, "minus_measured": {"formation energy": -0.122}, "volume_above_measured_percent": 2.8, "magnetic_order": "antiferromagnetic, undecided", "vCPU_hours": 21, "longest_run": "Our DFT code, HSEsol relaxation (12 atoms, 48 k-points, spin-polarised, 7 steps): 37 min on 16 vCPUs (Intel Xeon)"}, {"method": "PBE0", "program": "our DFT code", "values": {"formation energy": -1.029}, "minus_measured": {"formation energy": -0.18}, "volume_above_measured_percent": 14.7, "magnetic_order": "antiferromagnetic, undecided", "vCPU_hours": 29, "longest_run": "Our DFT code, PBE0 relaxation (12 atoms, 48 k-points, spin-polarised, 10 steps): 37 min on 16 vCPUs (AMD EPYC)"}, {"method": "r²SCAN0", "program": "our DFT code", "values": {"formation energy": -1.199}, "minus_measured": {"formation energy": -0.35}, "volume_above_measured_percent": 5.1, "magnetic_order": "ferromagnetic, undecided", "vCPU_hours": 14, "longest_run": "Our DFT code, r²SCAN0 relaxation (12 atoms, 48 k-points, spin-polarised, 5 steps): 18 min on 16 vCPUs (AMD EPYC)"}, {"method": "r²SCANh", "program": "our DFT code", "values": {"formation energy": -0.921}, "minus_measured": {"formation energy": -0.072}, "volume_above_measured_percent": 4.1, "magnetic_order": "antiferromagnetic, undecided", "vCPU_hours": 12, "longest_run": "Our DFT code, r²SCANh relaxation (12 atoms, 48 k-points, spin-polarised, 4 steps): 16 min on 16 vCPUs (Intel Xeon)"}]}, "without_a_value": [{"methods": ["AM05 in VASP", "r²SCAN in ABINIT"], "why": "It gave no result. The electrons did not reach self-consistency."}, {"methods": ["vdW-DF2 in VASP", "LAK in VASP", "MS2 in VASP", "r²SCAN-L in VASP"], "why": "It gave no result. The electrons settled in another state when the bands were calculated."}, {"methods": ["optB86b-vdW in VASP"], "why": "It ran, and gave no value of this that we count. Its report says: Elemental Fe couldn't be calculated in optB86b-vdW, so there is no formation energy."}, {"methods": ["SCAN in VASP"], "why": "Our set-up doesn't run it."}, {"methods": ["AFQMC on cohesion"], "why": "Our set-up doesn't run it: As it's set up here, AFQMC walks closed shells at one k-point, so it takes only an insulator without moments, and this crystal isn't one."}, {"methods": ["diffusion Monte Carlo on cohesion"], "why": "Our set-up doesn't run it: As it's set up here, diffusion Monte Carlo takes only an insulator without moments, and this crystal isn't one."}, {"methods": ["the RPA on formation and cohesion"], "why": "It gave no result. Started afresh, as the RPA's runs are, r²SCAN didn't reach the state that it was relaxed in. It changed one Fe atom's moment from 3.6 to 3.5 μB and the gap from 2.6 to 0.0 eV."}], "notes_on_the_results": {"notes_on_several_methods": [{"methods": ["BLYP", "revPBE", "RPBE", "B3LYP"], "note": "Its relaxation moved far from the starting structure, so its bonding may differ from the real crystal's."}, {"methods": ["BLYP", "revPBE", "RPBE", "revTPSS", "B3LYP"], "note": "Its layers, chains or molecules are all but unbound in this functional, so its volume probably depends on where the relaxation stopped."}, {"methods": ["PBE+D3", "revPBE+D3", "r²SCAN+D3", "HSE06+D3"], "note": "D3's coefficients change steeply with this crystal's size, which may have given it a false cell, energy, modulus or magnetic order."}]}}